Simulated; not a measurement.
{"formula": "LiI", "space_group": "Fm-3m", "property": "formation and cohesive energy", "units": {"formation energy": "eV per atom", "cohesive energy": "eV per atom"}, "notes": ["A measured enthalpy of formation is usually for about 298 K, and from the elements in their standard states. It includes zero-point motion and the heat that the compound and its elements take up from 0 K, which a calculated formation energy leaves out.", "The measured volume is a single paper's, mostly at room temperature, and other papers' can differ from it by 1 or 2%.", "The starting structure is a measured one from the Crystallography Open Database, with 2 atoms in the primitive cell.", "A method without structure_from relaxed the crystal itself. Its time sums all of its runs on this crystal, with any search of magnetic orders. A method with structure_from starts from that ground state, whose runs its time leaves out, and so does one with relaxed_again_from, which then relaxes the crystal by its own method. Runs on elements and free atoms, which many crystals share, are mostly left out too. Machines differ, so like runs' times can differ severalfold. K-points are counted before symmetry."], "measured": [{"quantity": "enthalpy of formation", "value": -1.399, "conditions": "at 298 K, taken here to be of the form with space group Fm-3m", "source": "quoted by HyperPhysics"}, {"quantity": "cohesive energy", "value": 2.78, "conditions": "as an enthalpy, which we made from the first enthalpy of formation above and the elements' measured enthalpies of atomisation at 298 K", "source": "for the elements, Cox et al., CODATA Key Values for Thermodynamics, 1989", "remark": "Vibrations, and the free atoms' spin–orbit coupling, usually put such a value below the cohesive energy that is calculated without them, most of all with light or with heavy elements."}], "calculated": {"the local density approximation": [{"method": "LDA", "program": "our DFT code", "notes": ["Its PAW files were made for PBE, and in tests two programs' LDA formation energies typically differed by 0.01 eV per atom, and by 0.02 in oxides."], "values": {"formation energy": -1.247}, "minus_measured": {"formation energy": 0.152}, "volume_above_measured_percent": -9.3, "vCPU_hours": 0.016, "longest_run": "Our DFT code, LDA relaxation (2 atoms, 6×6×6 k-mesh, 4 steps): 6 s on 4 vCPUs (Intel Xeon)"}], "GGAs": [{"method": "AM05", "program": "VASP 6.6.1", "values": {"formation energy": -1.171}, "minus_measured": {"formation energy": 0.228}, "volume_above_measured_percent": -1.1}, {"method": "BLYP", "program": "our DFT code", "values": {"formation energy": -1.258}, "minus_measured": {"formation energy": 0.141}, "volume_above_measured_percent": 9.1, "vCPU_hours": 0.014, "longest_run": "Our DFT code, BLYP relaxation (2 atoms, 6×6×6 k-mesh, 4 steps): 8 s on 4 vCPUs (Intel Xeon)"}, {"method": "PBE", "program": "our DFT code", "values": {"formation energy": -1.202}, "minus_measured": {"formation energy": 0.197}, "volume_above_measured_percent": 1.0, "vCPU_hours": 0.0078, "longest_run": "Our DFT code, PBE single point (2 atoms, 9×9×9 k-mesh): 2 s on 4 vCPUs (Intel Xeon)"}, {"method": "PBEsol", "program": "our DFT code", "values": {"formation energy": -1.219}, "minus_measured": {"formation energy": 0.18}, "volume_above_measured_percent": -4.8, "vCPU_hours": 0.017, "longest_run": "Our DFT code, PBEsol relaxation (2 atoms, 6×6×6 k-mesh, 4 steps): 5 s on 4 vCPUs (Intel Xeon)"}, {"method": "revPBE", "program": "our DFT code", "values": {"formation energy": -1.166}, "minus_measured": {"formation energy": 0.233}, "volume_above_measured_percent": 6.5, "vCPU_hours": 0.0078, "longest_run": "Our DFT code, revPBE relaxation (2 atoms, 6×6×6 k-mesh, 4 steps): 2 s on 4 vCPUs (Intel Xeon)"}, {"method": "RPBE", "program": "our DFT code", "values": {"formation energy": -1.154}, "minus_measured": {"formation energy": 0.245}, "volume_above_measured_percent": 7.3, "vCPU_hours": 0.02, "longest_run": "Our DFT code, RPBE relaxation (2 atoms, 6×6×6 k-mesh, 4 steps): 8 s on 4 vCPUs (Intel Xeon)"}], "GGAs with dispersion forces": [{"method": "BEEF-vdW", "program": "VASP 6.6.1", "values": {"formation energy": -1.216}, "minus_measured": {"formation energy": 0.183}, "volume_above_measured_percent": 2.3}, {"method": "optB86b-vdW", "program": "VASP 6.6.1", "values": {"formation energy": -1.252}, "minus_measured": {"formation energy": 0.147}, "volume_above_measured_percent": -2.1}, {"method": "optB88-vdW", "program": "VASP 6.6.1", "values": {"formation energy": -1.29}, "minus_measured": {"formation energy": 0.109}, "volume_above_measured_percent": -0.7}, {"method": "PBE+D3", "program": "our DFT code", "values": {"formation energy": -1.246}, "minus_measured": {"formation energy": 0.153}, "volume_above_measured_percent": -6.7, "vCPU_hours": 0.014, "longest_run": "Our DFT code, PBE+D3 relaxation (2 atoms, 6×6×6 k-mesh, 3 steps): 2 s on 4 vCPUs (Intel Xeon)"}, {"method": "rev-vdW-DF2", "program": "VASP 6.6.1", "values": {"formation energy": -1.249}, "minus_measured": {"formation energy": 0.15}, "volume_above_measured_percent": -2.0}, {"method": "revPBE+D3", "program": "our DFT code", "values": {"formation energy": -1.273}, "minus_measured": {"formation energy": 0.126}, "volume_above_measured_percent": -9.2, "vCPU_hours": 0.018, "longest_run": "Our DFT code, revPBE+D3 relaxation (2 atoms, 6×6×6 k-mesh, 3 steps): 7 s on 4 vCPUs (Intel Xeon)"}, {"method": "rVV10", "program": "VASP 6.6.1", "values": {"formation energy": -1.237}, "minus_measured": {"formation energy": 0.162}, "volume_above_measured_percent": 0.3}, {"method": "vdW-DF-cx", "program": "VASP 6.6.1", "values": {"formation energy": -1.245}, "minus_measured": {"formation energy": 0.154}, "volume_above_measured_percent": -2.9}, {"method": "vdW-DF2", "program": "VASP 6.6.1", "values": {"formation energy": -1.303}, "minus_measured": {"formation energy": 0.096}, "volume_above_measured_percent": 8.1}, {"method": "vdW-DF3-opt2", "program": "VASP 6.6.1", "values": {"formation energy": -1.247}, "minus_measured": {"formation energy": 0.152}, "volume_above_measured_percent": -3.3}], "meta-GGAs": [{"method": "LAK", "program": "VASP 6.6.1", "values": {"formation energy": -1.297}, "minus_measured": {"formation energy": 0.102}, "volume_above_measured_percent": 5.4}, {"method": "MS2", "program": "VASP 6.6.1", "values": {"formation energy": -1.255}, "minus_measured": {"formation energy": 0.144}, "volume_above_measured_percent": -2.2}, {"method": "r²SCAN", "program": "our DFT code", "values": {"formation energy": -1.367, "cohesive energy": 2.78}, "minus_measured": {"formation energy": 0.032, "cohesive energy": 0.0}, "volume_above_measured_percent": 1.0, "vCPU_hours": 0.017, "longest_run": "Our DFT code, r²SCAN single point (2 atoms, 6×6×6 k-mesh, spin-polarised): 8 s on 4 vCPUs (Intel Xeon)"}, {"method": "r²SCAN", "program": "VASP 6.6.1", "values": {"formation energy": -1.37, "cohesive energy": 2.78}, "minus_measured": {"formation energy": 0.029, "cohesive energy": 0.0}, "volume_above_measured_percent": 1.1}, {"method": "r²SCAN+D3", "program": "our DFT code", "values": {"formation energy": -1.383}, "minus_measured": {"formation energy": 0.016}, "volume_above_measured_percent": -2.5, "vCPU_hours": 0.013, "longest_run": "Our DFT code, r²SCAN+D3 single point with band energies (2 atoms, 6×6×6 k-mesh, bands at 47 k-points): 4 s on 4 vCPUs (Intel Xeon)"}, {"method": "r²SCAN+D4", "program": "our DFT code", "values": {"formation energy": -1.372}, "minus_measured": {"formation energy": 0.027}, "volume_above_measured_percent": -0.7, "vCPU_hours": 0.018, "longest_run": "Our DFT code, r²SCAN+D4 single point (2 atoms, 6×6×6 k-mesh, spin-polarised): 4 s on 4 vCPUs (Intel Xeon)"}, {"method": "r²SCAN+rVV10", "program": "our DFT code", "values": {"formation energy": -1.365, "cohesive energy": 2.9}, "minus_measured": {"formation energy": 0.034, "cohesive energy": 0.12}, "volume_above_measured_percent": -1.8, "vCPU_hours": 0.023, "longest_run": "Our DFT code, r²SCAN+rVV10 single point with band energies (2 atoms, 6×6×6 k-mesh, bands at 47 k-points): 6 s on 4 vCPUs (Intel Xeon)"}, {"method": "SCAN", "program": "VASP 6.6.1", "values": {"formation energy": -1.345}, "minus_measured": {"formation energy": 0.054}, "volume_above_measured_percent": 0.0}, {"method": "r²SCAN+rVV10, corrected for spin–orbit coupling", "program": "our DFT code", "structure_from": "r²SCAN+rVV10", "spin_orbit_shift_from": {"formation energy": "r²SCAN+rVV10+SOC in our DFT code"}, "values": {"formation energy": -1.35}, "minus_measured": {"formation energy": 0.049}, "vCPU_hours": 0.014, "longest_run": "Our DFT code, r²SCAN+rVV10+SOC single point with band energies (2 atoms, 5×5×5 k-mesh, with a search for the band edges over many further k-points): 9 s on 4 vCPUs (Intel Xeon)"}, {"method": "r²SCAN, corrected for spin–orbit coupling", "program": "our DFT code", "structure_from": "r²SCAN", "spin_orbit_shift_from": {"formation energy": "r²SCAN+SOC in our DFT code"}, "values": {"formation energy": -1.352}, "minus_measured": {"formation energy": 0.047}, "vCPU_hours": 0.011, "longest_run": "Our DFT code, r²SCAN+SOC single point with band energies (2 atoms, 5×5×5 k-mesh, with a search for the band edges over many further k-points): 6 s on 4 vCPUs (Intel Xeon)"}], "hybrid functionals": [{"method": "B3LYP", "program": "our DFT code", "values": {"formation energy": -1.379}, "minus_measured": {"formation energy": 0.02}, "volume_above_measured_percent": 6.3, "vCPU_hours": 0.063, "longest_run": "Our DFT code, r²SCAN single point (2 atoms, 6×6×6 k-mesh, spin-polarised): 8 s on 4 vCPUs (Intel Xeon)"}, {"method": "HSE06", "program": "our DFT code", "values": {"formation energy": -1.327}, "minus_measured": {"formation energy": 0.072}, "volume_above_measured_percent": 0.1, "vCPU_hours": 0.091, "longest_run": "Our DFT code, r²SCAN single point (2 atoms, 6×6×6 k-mesh, spin-polarised): 8 s on 4 vCPUs (Intel Xeon)"}, {"method": "HSE06+D3", "program": "our DFT code", "values": {"formation energy": -1.384}, "minus_measured": {"formation energy": 0.015}, "volume_above_measured_percent": -9.1, "vCPU_hours": 0.063, "longest_run": "Our DFT code, r²SCAN+rVV10 single point (2 atoms, 6×6×6 k-mesh, spin-polarised): 5 s on 4 vCPUs (Intel Xeon)"}, {"method": "HSEsol", "program": "our DFT code", "values": {"formation energy": -1.35}, "minus_measured": {"formation energy": 0.049}, "volume_above_measured_percent": -3.6, "vCPU_hours": 0.11, "longest_run": "Our DFT code, HSEsol single point with band energies (2 atoms, 5×5×5 k-mesh, bands at 3 k-points): 15 s on 16 vCPUs (Intel Xeon)"}, {"method": "PBE0", "program": "our DFT code", "values": {"formation energy": -1.342}, "minus_measured": {"formation energy": 0.057}, "volume_above_measured_percent": 0.0, "vCPU_hours": 0.053, "longest_run": "Our DFT code, r²SCAN single point (2 atoms, 6×6×6 k-mesh, spin-polarised): 8 s on 4 vCPUs (Intel Xeon)"}, {"method": "r²SCAN0", "program": "our DFT code", "values": {"formation energy": -1.448}, "minus_measured": {"formation energy": -0.049}, "volume_above_measured_percent": 0.3, "vCPU_hours": 0.1, "longest_run": "Our DFT code, r²SCAN0 relaxation (2 atoms, 4×4×4 k-mesh, 3 steps): 15 s on 16 vCPUs (AMD EPYC)"}, {"method": "r²SCANh", "program": "our DFT code", "values": {"formation energy": -1.403}, "minus_measured": {"formation energy": -0.004}, "volume_above_measured_percent": 1.0, "vCPU_hours": 0.074, "longest_run": "Our DFT code, r²SCANh single point with band energies (2 atoms, 5×5×5 k-mesh, bands at 3 k-points): 10 s on 16 vCPUs (AMD EPYC)"}, {"method": "HSE06, corrected for spin–orbit coupling", "program": "our DFT code", "structure_from": "HSE06", "spin_orbit_shift_from": {"formation energy": "r²SCAN+SOC in our DFT code"}, "values": {"formation energy": -1.312}, "minus_measured": {"formation energy": 0.087}, "vCPU_hours": 0.042, "longest_run": "Our DFT code, r²SCAN+SOC single point with band energies (2 atoms, 5×5×5 k-mesh, with a search for the band edges over many further k-points): 7 s on 4 vCPUs (Intel Xeon)"}]}, "without_a_value": [{"methods": ["revTPSS in VASP"], "why": "Our set-up doesn't run it."}, {"methods": ["OFR2 in VASP"], "why": "Our set-up doesn't run it."}, {"methods": ["r²SCAN-L in VASP"], "why": "Our set-up doesn't run it."}]}